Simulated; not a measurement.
{"formula": "TiFe", "space_group": "Pm-3m", "property": "formation and cohesive energy", "units": {"formation energy": "eV per atom", "cohesive energy": "eV per atom"}, "notes": ["A measured enthalpy of formation is usually for about 298 K, and from the elements in their standard states. It includes zero-point motion and the heat that the compound and its elements take up from 0 K, which a calculated formation energy leaves out.", "The measured volume is a single paper's, mostly at room temperature, and other papers' can differ from it by 1 or 2%.", "The starting structure is a measured one from the Crystallography Open Database, with 2 atoms in the primitive cell.", "Each ground state has the lowest of a few collinear magnetic orders, which needn't be the real crystal's.", "A method without structure_from relaxed the crystal itself. Its time sums all of its runs on this crystal, with any search of magnetic orders. A method with structure_from starts from that ground state, whose runs its time leaves out, and so does one with relaxed_again_from, which then relaxes the crystal by its own method. Runs on elements and free atoms, which many crystals share, are mostly left out too. Machines differ, so like runs' times can differ severalfold. K-points are counted before symmetry."], "measured": [{"quantity": "enthalpy of formation", "value": -0.233, "conditions": "at 298 K, by solution calorimetry, taken here to be of the form with space group Pm-3m", "source": "Gąsior and Dębski, Archives of Metallurgy and Materials, 2012"}, {"quantity": "cohesive energy", "value": 4.84, "conditions": "as an enthalpy, which we made from the first enthalpy of formation above and the elements' measured enthalpies of atomisation at 298 K", "source": "for the elements, Cox et al., CODATA Key Values for Thermodynamics, 1989; McBride et al., NASA Glenn Coefficients for Calculating Thermodynamic Properties of Individual Species, 2002", "remark": "Vibrations, and the free atoms' spin–orbit coupling, usually put such a value below the cohesive energy that is calculated without them, most of all with light or with heavy elements."}], "calculated": {"learned potentials": [{"method": "MACE-MPA-0 (a learned potential that was trained on PBE), at its own relaxed structure and not DFT's", "program": "UPET 0.3.1; MACE 0.3.16; ASE 3.30", "values": {"formation energy": -0.407}, "minus_measured": {"formation energy": -0.174}, "vCPU_hours": 0.36, "longest_run": "The learned potentials MACE-MPA-0, PET-MAD, PET-OMat and PET-OMATPES, relaxation in each (2 atoms): 41 s on 4 vCPUs (AMD EPYC)", "time_is_shared_with": ["PET-OMATPES", "PET-OMat"]}, {"method": "PET-OMat (a learned potential that was trained on PBE), at its own relaxed structure and not DFT's", "program": "UPET 0.3.1; MACE 0.3.16; ASE 3.30", "values": {"formation energy": -0.425}, "minus_measured": {"formation energy": -0.192}, "vCPU_hours": 0.36, "longest_run": "The learned potentials MACE-MPA-0, PET-MAD, PET-OMat and PET-OMATPES, relaxation in each (2 atoms): 41 s on 4 vCPUs (AMD EPYC)", "time_is_shared_with": ["PET-OMATPES", "MACE-MPA-0"]}, {"method": "PET-OMATPES (a learned potential that was trained on r²SCAN), at its own relaxed structure and not DFT's", "program": "UPET 0.3.1; MACE 0.3.16; ASE 3.30", "notes": ["In our tests against r²SCAN, PET-OMATPES's formation energies were typically 0.1 eV too high for each Fe (with a scatter of 0.15)."], "values": {"formation energy": -0.244}, "minus_measured": {"formation energy": -0.011}, "vCPU_hours": 0.36, "longest_run": "The learned potentials MACE-MPA-0, PET-MAD, PET-OMat and PET-OMATPES, relaxation in each (2 atoms): 41 s on 4 vCPUs (AMD EPYC)", "time_is_shared_with": ["PET-OMat", "MACE-MPA-0"]}], "the local density approximation": [{"method": "LDA", "program": "our DFT code", "notes": ["Its PAW files were made for PBE, and in tests two programs' LDA formation energies typically differed by 0.01 eV per atom, and by 0.02 in oxides."], "values": {"formation energy": -0.457}, "minus_measured": {"formation energy": -0.224}, "volume_above_measured_percent": -8.9, "magnetic_order": "none", "vCPU_hours": 0.12, "longest_run": "Our DFT code, LDA relaxation (2 atoms, 8,788 k-points, 2 steps): 21 s on 4 vCPUs (Intel Xeon)"}], "GGAs": [{"method": "AM05", "program": "VASP 6.6.1", "values": {"formation energy": -0.44}, "minus_measured": {"formation energy": -0.207}, "volume_above_measured_percent": -6.1, "magnetic_order": "none", "notes_on_the_results": {"notes": ["Its formation energy is from ω-Ti (space group P6/mmm; AM05 puts this form 16 meV per atom lower than hcp Ti) and hcp Fe (space group P6_3/mmc, antiferromagnetic in AM05, unlike the real metal; AM05 puts this form 46 meV per atom lower than bcc Fe)."]}}, {"method": "BLYP", "program": "our DFT code", "values": {"formation energy": -0.44}, "minus_measured": {"formation energy": -0.207}, "volume_above_measured_percent": 0.9, "magnetic_order": "none", "vCPU_hours": 0.18, "longest_run": "Our DFT code, BLYP single point (4 atoms, 1,024 k-points, spin-polarised, light settings): 31 s on 4 vCPUs (Intel Xeon)"}, {"method": "PBE", "program": "VASP 6.6.1", "values": {"formation energy": -0.429}, "minus_measured": {"formation energy": -0.196}, "volume_above_measured_percent": -2.2, "magnetic_order": "none"}, {"method": "PBE", "program": "our DFT code", "values": {"formation energy": -0.428}, "minus_measured": {"formation energy": -0.195}, "volume_above_measured_percent": -2.2, "magnetic_order": "none", "vCPU_hours": 0.17, "longest_run": "Our DFT code, PBE single point (4 atoms, 1,024 k-points, spin-polarised, light settings): 41 s on 4 vCPUs (Intel Xeon)"}, {"method": "PBEsol", "program": "our DFT code", "values": {"formation energy": -0.451}, "minus_measured": {"formation energy": -0.218}, "volume_above_measured_percent": -5.9, "magnetic_order": "none", "vCPU_hours": 0.19, "longest_run": "Our DFT code, PBEsol single point (4 atoms, 1,024 k-points, spin-polarised, light settings): 45 s on 4 vCPUs (Intel Xeon)", "notes_on_the_results": {"notes": ["Its formation energy is from ω-Ti (space group P6/mmm; PBEsol puts this form 14 meV per atom lower than hcp Ti) and hcp Fe (space group P6_3/mmc, antiferromagnetic in PBEsol, unlike the real metal; PBEsol puts this form 37 meV per atom lower than bcc Fe)."]}}, {"method": "PBEsol", "program": "VASP 6.6.1", "values": {"formation energy": -0.452}, "minus_measured": {"formation energy": -0.219}, "volume_above_measured_percent": -5.9, "magnetic_order": "none", "notes_on_the_results": {"notes": ["Its formation energy is from ω-Ti (space group P6/mmm; PBEsol puts this form 14 meV per atom lower than hcp Ti) and hcp Fe (space group P6_3/mmc, antiferromagnetic in PBEsol, unlike the real metal; PBEsol puts this form 36 meV per atom lower than bcc Fe)."]}}, {"method": "revPBE", "program": "our DFT code", "values": {"formation energy": -0.394}, "minus_measured": {"formation energy": -0.161}, "volume_above_measured_percent": -0.5, "magnetic_order": "none", "vCPU_hours": 0.28, "longest_run": "Our DFT code, revPBE single point (2 atoms, 2,048 k-points, spin-polarised, light settings): 97 s on 4 vCPUs (Intel Xeon)"}, {"method": "RPBE", "program": "our DFT code", "values": {"formation energy": -0.381}, "minus_measured": {"formation energy": -0.148}, "volume_above_measured_percent": 0.2, "magnetic_order": "none", "vCPU_hours": 0.31, "longest_run": "Our DFT code, RPBE relaxation (2 atoms, 3,456 k-points, spin-polarised, 7 steps): 79 s on 4 vCPUs (Intel Xeon)"}], "GGAs with dispersion forces": [{"method": "BEEF-vdW", "program": "VASP 6.6.1", "values": {"formation energy": -0.381}, "minus_measured": {"formation energy": -0.148}, "volume_above_measured_percent": -1.7, "magnetic_order": "none"}, {"method": "optB88-vdW", "program": "VASP 6.6.1", "values": {"formation energy": -0.476}, "minus_measured": {"formation energy": -0.243}, "volume_above_measured_percent": -3.3, "magnetic_order": "none"}, {"method": "PBE+D3", "program": "our DFT code", "values": {"formation energy": -0.473}, "minus_measured": {"formation energy": -0.24}, "volume_above_measured_percent": -5.6, "magnetic_order": "none", "vCPU_hours": 0.13, "longest_run": "Our DFT code, PBE+D3 single point (4 atoms, 1,024 k-points, spin-polarised, light settings): 22 s on 4 vCPUs (Intel Xeon)"}, {"method": "rev-vdW-DF2", "program": "VASP 6.6.1", "values": {"formation energy": -0.469}, "minus_measured": {"formation energy": -0.236}, "volume_above_measured_percent": -4.3, "magnetic_order": "none"}, {"method": "revPBE+D3", "program": "our DFT code", "values": {"formation energy": -0.484}, "minus_measured": {"formation energy": -0.251}, "volume_above_measured_percent": -7.0, "magnetic_order": "none", "vCPU_hours": 0.16, "longest_run": "Our DFT code, revPBE+D3 single point (4 atoms, 1,024 k-points, spin-polarised, light settings): 45 s on 4 vCPUs (Intel Xeon)"}, {"method": "rVV10", "program": "VASP 6.6.1", "values": {"formation energy": -0.452}, "minus_measured": {"formation energy": -0.219}, "volume_above_measured_percent": -1.2, "magnetic_order": "none"}, {"method": "vdW-DF-cx", "program": "VASP 6.6.1", "values": {"formation energy": -0.469}, "minus_measured": {"formation energy": -0.236}, "volume_above_measured_percent": -5.6, "magnetic_order": "none"}, {"method": "vdW-DF2", "program": "VASP 6.6.1", "values": {"formation energy": -0.443}, "minus_measured": {"formation energy": -0.21}, "volume_above_measured_percent": 2.7, "magnetic_order": "none"}, {"method": "vdW-DF3-opt2", "program": "VASP 6.6.1", "values": {"formation energy": -0.475}, "minus_measured": {"formation energy": -0.242}, "volume_above_measured_percent": -4.7, "magnetic_order": "none"}, {"method": "BEEF-vdW, with its ensemble's spread", "program": "VASP 6.6.1", "relaxed_again_from": "r²SCAN", "uncertainty_of_the_calculation": {"formation energy": 0.08}, "values": {"formation energy": -0.381}, "minus_measured": {"formation energy": -0.148}}], "meta-GGAs": [{"method": "LAK", "program": "VASP 6.6.1", "values": {"formation energy": -0.071}, "minus_measured": {"formation energy": 0.162}, "volume_above_measured_percent": 12.3, "magnetic_order": "ferrimagnetic", "notes_on_the_results": {"notes": ["Its formation energy is from ω-Ti (space group P6/mmm, ferrimagnetic in LAK, unlike the real metal; LAK puts this form 16 meV per atom lower than hcp Ti) and ferromagnetic bcc Fe (space group Im-3m)."]}}, {"method": "MS2", "program": "VASP 6.6.1", "values": {"formation energy": -0.489}, "minus_measured": {"formation energy": -0.256}, "volume_above_measured_percent": -3.8, "magnetic_order": "none"}, {"method": "OFR2", "program": "VASP 6.6.1", "notes": ["In our tests this functional took one or more elements, which it isn't run on, to energies that seem too low by over 0.1 eV per atom. A compound could do the same."], "values": {"formation energy": -0.424}, "minus_measured": {"formation energy": -0.191}, "volume_above_measured_percent": -5.0, "magnetic_order": "none"}, {"method": "revTPSS", "program": "VASP 6.6.1", "notes": ["In our tests this functional took one or more elements, which it isn't run on, to energies that seem too low by over 0.1 eV per atom. A compound could do the same."], "values": {"formation energy": -0.431}, "minus_measured": {"formation energy": -0.198}, "volume_above_measured_percent": -5.2, "magnetic_order": "none"}, {"method": "r²SCAN", "program": "our DFT code", "values": {"formation energy": -0.228, "cohesive energy": 4.9}, "minus_measured": {"formation energy": 0.005, "cohesive energy": 0.06}, "volume_above_measured_percent": -3.8, "magnetic_order": "none", "vCPU_hours": 0.54, "longest_run": "Our DFT code, r²SCAN relaxation (2 atoms, 3,456 k-points, spin-polarised, 7 steps): 91 s on 4 vCPUs (Intel Xeon)", "notes_on_the_results": {"notes": ["Its formation energy is from ω-Ti (space group P6/mmm, lower in r²SCAN than its usual form) and ferromagnetic bcc Fe (space group Im-3m)."]}}, {"method": "r²SCAN", "program": "VASP 6.6.1", "values": {"formation energy": -0.228, "cohesive energy": 4.89}, "minus_measured": {"formation energy": 0.005, "cohesive energy": 0.05}, "volume_above_measured_percent": -3.9, "magnetic_order": "none", "notes_on_the_results": {"notes": ["Its formation energy is from ω-Ti (space group P6/mmm, lower in r²SCAN than its usual form) and ferromagnetic bcc Fe (space group Im-3m)."]}}, {"method": "r²SCAN", "program": "ABINIT 10.8.3", "values": {"formation energy": -0.223}, "minus_measured": {"formation energy": 0.01}, "volume_above_measured_percent": -3.5, "magnetic_order": "none", "notes_on_the_results": {"notes": ["Its formation energy is from ω-Ti (space group P6/mmm, lower in r²SCAN than its usual form) and ferromagnetic bcc Fe (space group Im-3m)."]}}, {"method": "r²SCAN+D3", "program": "our DFT code", "values": {"formation energy": -0.256}, "minus_measured": {"formation energy": -0.023}, "volume_above_measured_percent": -5.3, "magnetic_order": "none", "vCPU_hours": 0.56, "longest_run": "Our DFT code, r²SCAN+D3 relaxation (4 atoms, 648 k-points, spin-polarised, 8 steps): 3.4 min on 4 vCPUs (Intel Xeon)"}, {"method": "r²SCAN+D4", "program": "our DFT code", "values": {"formation energy": -0.235}, "minus_measured": {"formation energy": -0.002}, "volume_above_measured_percent": -4.3, "magnetic_order": "none", "vCPU_hours": 0.53, "longest_run": "Our DFT code, r²SCAN+D4 relaxation (4 atoms, 648 k-points, spin-polarised, 7 steps): 2.0 min on 4 vCPUs (Intel Xeon)"}, {"method": "r²SCAN+rVV10", "program": "our DFT code", "values": {"formation energy": -0.242, "cohesive energy": 5.16}, "minus_measured": {"formation energy": -0.009, "cohesive energy": 0.32}, "volume_above_measured_percent": -4.5, "magnetic_order": "none", "vCPU_hours": 0.45, "longest_run": "Our DFT code, r²SCAN+rVV10 single point (4 atoms, 1,000 k-points, spin-polarised, light settings): 51 s on 4 vCPUs (Intel Xeon)", "notes_on_the_results": {"notes": ["Its formation energy is from ω-Ti (space group P6/mmm, lower in r²SCAN+rVV10 than its usual form) and ferromagnetic bcc Fe (space group Im-3m)."]}}, {"method": "r²SCAN-L", "program": "VASP 6.6.1", "notes": ["In our tests this functional took one or more elements, which it isn't run on, to energies that seem too low by over 0.1 eV per atom. A compound could do the same."], "values": {"formation energy": -0.369}, "minus_measured": {"formation energy": -0.136}, "volume_above_measured_percent": -3.0, "magnetic_order": "none"}], "hybrid functionals": [{"method": "HSE06", "program": "our DFT code", "values": {"formation energy": -0.136}, "minus_measured": {"formation energy": 0.097}, "volume_above_measured_percent": 10.3, "magnetic_order": "ferrimagnetic", "vCPU_hours": 3.2, "longest_run": "Our DFT code, HSE06 relaxation (2 atoms, 13×13×13 k-mesh, spin-polarised, 6 steps): 6.7 min on 16 vCPUs (Intel Xeon)", "notes_on_the_results": {"notes": ["Its formation energy is from ω-Ti (space group P6/mmm, ferrimagnetic in the lowest state that our search found in HSE06, unlike the real metal; HSE06 puts this form 38 meV per atom lower than hcp Ti) and ferromagnetic bcc Fe (space group Im-3m)."]}}, {"method": "HSE06+D3", "program": "our DFT code", "values": {"formation energy": -0.142}, "minus_measured": {"formation energy": 0.091}, "volume_above_measured_percent": 3.3, "magnetic_order": "ferrimagnetic", "vCPU_hours": 3.5, "longest_run": "Our DFT code, HSE06+D3 relaxation (2 atoms, 13×13×13 k-mesh, spin-polarised, 5 steps): 6.0 min on 16 vCPUs (Intel Xeon)", "notes_on_the_results": {"notes": ["Its formation energy is from ω-Ti (space group P6/mmm, ferrimagnetic in the lowest state that our search found in HSE06+D3, unlike the real metal; HSE06+D3 puts this form 37 meV per atom lower than hcp Ti) and ferromagnetic bcc Fe (space group Im-3m)."]}}, {"method": "HSEsol", "program": "our DFT code", "values": {"formation energy": -0.134}, "minus_measured": {"formation energy": 0.099}, "volume_above_measured_percent": 5.4, "magnetic_order": "ferrimagnetic", "vCPU_hours": 8.0, "longest_run": "Our DFT code, HSEsol relaxation (2 atoms, 13×13×13 k-mesh, spin-polarised, 5 steps): 20 min on 16 vCPUs (Intel Xeon)", "notes_on_the_results": {"notes": ["Its formation energy is from ω-Ti (space group P6/mmm, ferrimagnetic in the lowest state that our search found in HSEsol, unlike the real metal; HSEsol puts this form 27 meV per atom lower than hcp Ti) and ferromagnetic bcc Fe (space group Im-3m)."]}}, {"method": "r²SCAN0", "program": "our DFT code", "values": {"formation energy": -0.12}, "minus_measured": {"formation energy": 0.113}, "volume_above_measured_percent": 13.0, "magnetic_order": "ferrimagnetic", "vCPU_hours": 11, "longest_run": "Our DFT code, r²SCAN0 relaxation (2 atoms, 13×13×13 k-mesh, spin-polarised, 7 steps): 25 min on 16 vCPUs (Intel Xeon)", "notes_on_the_results": {"notes": ["Its formation energy is from ω-Ti (space group P6/mmm, ferrimagnetic in the lowest state that our search found in r²SCAN0, unlike the real metal; r²SCAN0 puts this form 99 meV per atom lower than hcp Ti) and ferromagnetic bcc Fe (space group Im-3m)."]}}, {"method": "r²SCANh", "program": "our DFT code", "values": {"formation energy": -0.142}, "minus_measured": {"formation energy": 0.091}, "volume_above_measured_percent": 7.5, "magnetic_order": "ferrimagnetic", "vCPU_hours": 9.0, "longest_run": "Our DFT code, r²SCANh relaxation (2 atoms, 13×13×13 k-mesh, spin-polarised, 5 steps): 19 min on 16 vCPUs (Intel Xeon)", "notes_on_the_results": {"notes": ["Its formation energy is from ω-Ti (space group P6/mmm, ferrimagnetic in the lowest state that our search found in r²SCANh, unlike the real metal; r²SCANh puts this form 41 meV per atom lower than hcp Ti) and ferromagnetic bcc Fe (space group Im-3m)."]}}], "the RPA": [{"method": "RPA", "program": "VASP 6.6.1", "structure_from": "r²SCAN", "qualified_as": {"formation energy": "from hcp Ti"}, "uncertainty_of_the_calculation": {"formation energy": 0.04, "cohesive energy": 0.43}, "notes": ["The RPA's orbitals, r²SCAN's and not PBEsol's, were chosen here partly because they matched measured energies and volumes slightly better, in tests that may have included this crystal."], "values": {"formation energy": -0.36, "cohesive energy": 4.76}, "minus_measured": {"formation energy": -0.13, "cohesive energy": -0.08}}]}, "without_a_value": [{"methods": ["optB86b-vdW in VASP"], "why": "It ran, and gave no value of this that we count. Its report says: Elemental Fe couldn't be calculated in optB86b-vdW, so there is no formation energy."}, {"methods": ["PBE+U in our DFT code"], "why": "Our set-up doesn't run it: PBE+U's Hubbard U and elements' energies were fitted to oxides, and don't hold in an alloy."}, {"methods": ["SCAN in VASP"], "why": "Our set-up doesn't run it."}, {"methods": ["AFQMC on cohesion, on r²SCAN in our DFT code"], "why": "Our set-up doesn't run it: As it's set up here, AFQMC walks closed shells at one k-point, so it takes only an insulator without moments, and this crystal isn't one."}, {"methods": ["diffusion Monte Carlo on cohesion, on r²SCAN in our DFT code"], "why": "Our set-up doesn't run it: As it's set up here, diffusion Monte Carlo takes only an insulator without moments, and this crystal isn't one."}]}